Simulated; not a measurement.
{"formula": "Zn2MoO4(TeO3)", "space_group": "P2_1", "property": "cell", "units": {"volume": "Å³ per atom", "a": "Å", "b": "Å", "c": "Å", "β": "degrees"}, "notes": ["The measured volume is a single paper's, mostly at room temperature, and other papers' can differ from it by 1 or 2%.", "A calculated cell leaves out zero-point and thermal expansion, unless its method names them.", "The starting structure is a measured one from the Crystallography Open Database, with 22 atoms in the primitive cell.", "The ground states with a U are in PBE+U (U = 4.38 eV on Mo).", "The measured cell has been carried to the calculated one's setting, which needn't be its paper's.", "A method without structure_from relaxed the crystal itself. Its time sums all of its runs on this crystal, with any search of magnetic orders. A method with structure_from starts from that ground state, whose runs its time leaves out, and so does one with relaxed_again_from, which then relaxes the crystal by its own method. Runs on elements and free atoms, which many crystals share, are mostly left out too. Machines differ, so like runs' times can differ severalfold. K-points are counted before symmetry."], "caution": "Some of these results are doubtful; see the notes after them.", "measured": [{"quantity": "volume", "value": 14.14, "conditions": "at 293 K", "source": "Nguyen et al., Inorganic Chemistry, 2011; COD 4325287"}, {"quantity": "a", "value": 5.178, "conditions": "at 293 K", "source": "Nguyen et al., Inorganic Chemistry, 2011; COD 4325287"}, {"quantity": "b", "value": 8.409, "conditions": "at 293 K", "source": "Nguyen et al., Inorganic Chemistry, 2011; COD 4325287"}, {"quantity": "c", "value": 7.241, "conditions": "at 293 K", "source": "Nguyen et al., Inorganic Chemistry, 2011; COD 4325287"}, {"quantity": "β", "value": 99.35, "conditions": "at 293 K", "source": "Nguyen et al., Inorganic Chemistry, 2011; COD 4325287"}], "calculated": {"the local density approximation": [{"method": "LDA", "program": "our DFT code", "values": {"volume": 13.25, "a": 5.092, "b": 8.211, "c": 7.056, "β": 98.79}, "minus_measured": {"volume": -0.89, "a": -0.086, "b": -0.198, "c": -0.185, "β": -0.56}, "volume_above_measured_percent": -6.3, "vCPU_hours": 0.5, "longest_run": "Our DFT code, LDA single point (22 atoms, 144 k-points): 80 s on 4 vCPUs (Intel Xeon)"}], "GGAs": [{"method": "AM05", "program": "VASP 6.6.1", "values": {"volume": 14.46, "a": 5.157, "b": 8.621, "c": 7.288, "β": 100.89}, "minus_measured": {"volume": 0.32, "a": -0.021, "b": 0.212, "c": 0.047, "β": 1.54}, "volume_above_measured_percent": 2.3}, {"method": "BLYP", "program": "our DFT code", "values": {"volume": 15.82, "a": 5.255, "b": 8.982, "c": 7.506, "β": 100.77}, "minus_measured": {"volume": 1.68, "a": 0.077, "b": 0.573, "c": 0.265, "β": 1.42}, "volume_above_measured_percent": 11.9, "vCPU_hours": 0.65, "longest_run": "Our DFT code, BLYP single point (22 atoms, 120 k-points): 77 s on 4 vCPUs (Intel Xeon)"}, {"method": "PBE", "program": "VASP 6.6.1", "values": {"volume": 15.07, "a": 5.211, "b": 8.762, "c": 7.396, "β": 100.96}, "minus_measured": {"volume": 0.93, "a": 0.033, "b": 0.353, "c": 0.155, "β": 1.61}, "volume_above_measured_percent": 6.6}, {"method": "PBE", "program": "our DFT code", "values": {"volume": 15.07, "a": 5.21, "b": 8.763, "c": 7.397, "β": 100.94}, "minus_measured": {"volume": 0.93, "a": 0.032, "b": 0.354, "c": 0.156, "β": 1.59}, "volume_above_measured_percent": 6.6, "vCPU_hours": 0.39, "longest_run": "Our DFT code, PBE single point (22 atoms, 120 k-points): 77 s on 4 vCPUs (Intel Xeon)"}, {"method": "PBEsol", "program": "our DFT code", "values": {"volume": 14.12, "a": 5.15, "b": 8.486, "c": 7.224, "β": 100.27}, "minus_measured": {"volume": -0.02, "a": -0.028, "b": 0.077, "c": -0.017, "β": 0.92}, "volume_above_measured_percent": -0.1, "vCPU_hours": 0.5, "longest_run": "Our DFT code, PBEsol single point (22 atoms, 120 k-points): 77 s on 4 vCPUs (Intel Xeon)"}, {"method": "PBEsol", "program": "VASP 6.6.1", "values": {"volume": 14.13, "a": 5.152, "b": 8.491, "c": 7.224, "β": 100.29}, "minus_measured": {"volume": -0.01, "a": -0.026, "b": 0.082, "c": -0.017, "β": 0.94}, "volume_above_measured_percent": -0.1}, {"method": "revPBE", "program": "our DFT code", "values": {"volume": 15.78, "a": 5.252, "b": 8.962, "c": 7.508, "β": 100.76}, "minus_measured": {"volume": 1.64, "a": 0.074, "b": 0.553, "c": 0.267, "β": 1.41}, "volume_above_measured_percent": 11.6, "vCPU_hours": 0.48, "longest_run": "Our DFT code, revPBE single point (22 atoms, 120 k-points): 78 s on 4 vCPUs (Intel Xeon)"}, {"method": "RPBE", "program": "our DFT code", "caution": "Some of these results are doubtful; see the notes after them.", "values": {"volume": 19.7}, "minus_measured": {"volume": 5.56}, "volume_above_measured_percent": 39.3, "vCPU_hours": 0.56, "longest_run": "Our DFT code, RPBE single point (22 atoms, 84 k-points): 95 s on 4 vCPUs (Intel Xeon)", "notes_on_the_results": {"notes": ["Its relaxation moved far from the starting structure, so its bonding may differ from the real crystal's."]}}], "GGAs with dispersion forces": [{"method": "BEEF-vdW", "program": "VASP 6.6.1", "values": {"volume": 15.34, "a": 5.227, "b": 8.815, "c": 7.448, "β": 100.37}, "minus_measured": {"volume": 1.2, "a": 0.049, "b": 0.406, "c": 0.207, "β": 1.02}, "volume_above_measured_percent": 8.5}, {"method": "optB86b-vdW", "program": "VASP 6.6.1", "values": {"volume": 14.18, "a": 5.179, "b": 8.413, "c": 7.257, "β": 99.35}, "minus_measured": {"volume": 0.04, "a": 0.001, "b": 0.004, "c": 0.016, "β": 0.0}, "volume_above_measured_percent": 0.3}, {"method": "optB88-vdW", "program": "VASP 6.6.1", "values": {"volume": 14.38, "a": 5.193, "b": 8.471, "c": 7.294, "β": 99.51}, "minus_measured": {"volume": 0.24, "a": 0.015, "b": 0.062, "c": 0.053, "β": 0.16}, "volume_above_measured_percent": 1.7}, {"method": "PBE+D3", "program": "our DFT code", "caution": "Some of these results are doubtful; see the notes after them.", "values": {"volume": 14.35, "a": 5.18, "b": 8.493, "c": 7.283, "β": 99.96}, "minus_measured": {"volume": 0.21, "a": 0.002, "b": 0.084, "c": 0.042, "β": 0.61}, "volume_above_measured_percent": 1.4, "vCPU_hours": 0.48, "longest_run": "Our DFT code, PBE+D3 single point (22 atoms, 120 k-points): 73 s on 4 vCPUs (Intel Xeon)"}, {"method": "rev-vdW-DF2", "program": "VASP 6.6.1", "values": {"volume": 14.32, "a": 5.182, "b": 8.473, "c": 7.28, "β": 99.69}, "minus_measured": {"volume": 0.18, "a": 0.004, "b": 0.064, "c": 0.039, "β": 0.34}, "volume_above_measured_percent": 1.3}, {"method": "revPBE+D3", "program": "our DFT code", "caution": "Some of these results are doubtful; see the notes after them.", "values": {"volume": 14.23, "a": 5.188, "b": 8.395, "c": 7.283, "β": 99.33}, "minus_measured": {"volume": 0.09, "a": 0.01, "b": -0.014, "c": 0.042, "β": -0.02}, "volume_above_measured_percent": 0.6, "vCPU_hours": 0.44, "longest_run": "Our DFT code, revPBE+D3 single point (22 atoms, 120 k-points): 78 s on 4 vCPUs (Intel Xeon)"}, {"method": "rVV10", "program": "VASP 6.6.1", "values": {"volume": 14.6, "a": 5.223, "b": 8.518, "c": 7.319, "β": 99.51}, "minus_measured": {"volume": 0.46, "a": 0.045, "b": 0.109, "c": 0.078, "β": 0.16}, "volume_above_measured_percent": 3.2}, {"method": "vdW-DF-cx", "program": "VASP 6.6.1", "values": {"volume": 14.01, "a": 5.166, "b": 8.373, "c": 7.222, "β": 99.27}, "minus_measured": {"volume": -0.13, "a": -0.012, "b": -0.036, "c": -0.019, "β": -0.08}, "volume_above_measured_percent": -0.9}, {"method": "vdW-DF2", "program": "VASP 6.6.1", "values": {"volume": 15.62, "a": 5.28, "b": 8.823, "c": 7.496, "β": 100.21}, "minus_measured": {"volume": 1.48, "a": 0.102, "b": 0.414, "c": 0.255, "β": 0.86}, "volume_above_measured_percent": 10.5}, {"method": "vdW-DF3-opt2", "program": "VASP 6.6.1", "values": {"volume": 14.16, "a": 5.174, "b": 8.415, "c": 7.25, "β": 99.41}, "minus_measured": {"volume": 0.02, "a": -0.004, "b": 0.006, "c": 0.009, "β": 0.06}, "volume_above_measured_percent": 0.1}], "meta-GGAs": [{"method": "LAK", "program": "VASP 6.6.1", "values": {"volume": 14.55, "a": 5.194, "b": 8.507, "c": 7.342, "β": 99.36}, "minus_measured": {"volume": 0.41, "a": 0.016, "b": 0.098, "c": 0.101, "β": 0.01}, "volume_above_measured_percent": 2.9}, {"method": "MS2", "program": "VASP 6.6.1", "values": {"volume": 14.13, "a": 5.145, "b": 8.459, "c": 7.244, "β": 99.61}, "minus_measured": {"volume": -0.01, "a": -0.033, "b": 0.05, "c": 0.003, "β": 0.26}, "volume_above_measured_percent": -0.1}, {"method": "revTPSS", "program": "VASP 6.6.1", "values": {"volume": 14.39, "a": 5.196, "b": 8.519, "c": 7.262, "β": 99.91}, "minus_measured": {"volume": 0.25, "a": 0.018, "b": 0.11, "c": 0.021, "β": 0.56}, "volume_above_measured_percent": 1.8}, {"method": "r²SCAN", "program": "our DFT code", "values": {"volume": 14.18, "a": 5.163, "b": 8.43, "c": 7.267, "β": 99.53}, "minus_measured": {"volume": 0.04, "a": -0.015, "b": 0.021, "c": 0.026, "β": 0.18}, "volume_above_measured_percent": 0.3, "vCPU_hours": 0.33, "longest_run": "Our DFT code, r²SCAN single point (22 atoms, 36 k-points, spin-polarised): 31 s on 4 vCPUs (AMD EPYC)"}, {"method": "r²SCAN", "program": "VASP 6.6.1", "values": {"volume": 14.18, "a": 5.165, "b": 8.425, "c": 7.268, "β": 99.49}, "minus_measured": {"volume": 0.04, "a": -0.013, "b": 0.016, "c": 0.027, "β": 0.14}, "volume_above_measured_percent": 0.3}, {"method": "r²SCAN+D3", "program": "our DFT code", "caution": "Some of these results are doubtful; see the notes after them.", "values": {"volume": 13.84, "a": 5.152, "b": 8.296, "c": 7.212, "β": 98.99}, "minus_measured": {"volume": -0.3, "a": -0.026, "b": -0.113, "c": -0.029, "β": -0.36}, "volume_above_measured_percent": -2.1, "vCPU_hours": 0.53, "longest_run": "Our DFT code, r²SCAN+D3 single point (22 atoms, 36 k-points, spin-polarised): 90 s on 4 vCPUs (Intel Xeon)"}, {"method": "r²SCAN+D4", "program": "our DFT code", "values": {"volume": 13.88, "a": 5.153, "b": 8.314, "c": 7.22, "β": 99.07}, "minus_measured": {"volume": -0.26, "a": -0.025, "b": -0.095, "c": -0.021, "β": -0.28}, "volume_above_measured_percent": -1.8, "vCPU_hours": 0.41, "longest_run": "Our DFT code, r²SCAN+D4 single point (22 atoms, 36 k-points, spin-polarised): 90 s on 4 vCPUs (Intel Xeon)"}, {"method": "r²SCAN+rVV10", "program": "our DFT code", "values": {"volume": 13.74, "a": 5.152, "b": 8.244, "c": 7.2, "β": 98.71}, "minus_measured": {"volume": -0.4, "a": -0.026, "b": -0.165, "c": -0.041, "β": -0.64}, "volume_above_measured_percent": -2.8, "vCPU_hours": 0.52, "longest_run": "Our DFT code, r²SCAN+rVV10 single point (22 atoms, 126 k-points): 31 s on 16 vCPUs (Intel Xeon)"}, {"method": "SCAN", "program": "VASP 6.6.1", "values": {"volume": 14.01, "a": 5.151, "b": 8.375, "c": 7.244, "β": 99.35}, "minus_measured": {"volume": -0.13, "a": -0.027, "b": -0.034, "c": 0.003, "β": 0.0}, "volume_above_measured_percent": -0.9}], "functionals with a Hubbard U": [{"method": "PBE+U", "program": "our DFT code", "values": {"volume": 15.09, "a": 5.212, "b": 8.762, "c": 7.402, "β": 100.9}, "minus_measured": {"volume": 0.95, "a": 0.034, "b": 0.353, "c": 0.161, "β": 1.55}, "volume_above_measured_percent": 6.7, "vCPU_hours": 0.58, "longest_run": "Our DFT code, PBE+U single point (22 atoms, 120 k-points): 95 s on 4 vCPUs (Intel Xeon)"}], "hybrid functionals": [{"method": "B3LYP", "program": "our DFT code", "values": {"volume": 15.2, "a": 5.203, "b": 8.809, "c": 7.421, "β": 100.59}, "minus_measured": {"volume": 1.06, "a": 0.025, "b": 0.4, "c": 0.18, "β": 1.24}, "volume_above_measured_percent": 7.5, "vCPU_hours": 1.1, "longest_run": "Our DFT code, B3LYP relaxation (22 atoms, 12 k-points, 7 steps): 91 s on 16 vCPUs (AMD EPYC)"}, {"method": "HSE06", "program": "our DFT code", "values": {"volume": 14.6, "a": 5.168, "b": 8.629, "c": 7.329, "β": 100.62}, "minus_measured": {"volume": 0.46, "a": -0.01, "b": 0.22, "c": 0.088, "β": 1.27}, "volume_above_measured_percent": 3.3, "vCPU_hours": 1.2, "longest_run": "Our DFT code, HSE06 relaxation (22 atoms, 12 k-points, 8 steps): 1.8 min on 16 vCPUs (Intel Xeon)"}, {"method": "HSE06", "program": "VASP 6.6.1", "values": {"volume": 14.58, "a": 5.167, "b": 8.627, "c": 7.324, "β": 100.72}, "minus_measured": {"volume": 0.44, "a": -0.011, "b": 0.218, "c": 0.083, "β": 1.37}, "volume_above_measured_percent": 3.1}, {"method": "HSE06+D3", "program": "our DFT code", "caution": "Some of these results are doubtful; see the notes after them.", "values": {"volume": 13.82, "a": 5.137, "b": 8.332, "c": 7.204, "β": 99.59}, "minus_measured": {"volume": -0.32, "a": -0.041, "b": -0.077, "c": -0.037, "β": 0.24}, "volume_above_measured_percent": -2.3, "vCPU_hours": 1.3, "longest_run": "Our DFT code, HSE06 single point with band energies (22 atoms, 20 k-points, bands at 3 k-points): 85 s on 16 vCPUs (Intel Xeon)"}, {"method": "HSEsol", "program": "our DFT code", "values": {"volume": 13.93, "a": 5.125, "b": 8.421, "c": 7.211, "β": 100.15}, "minus_measured": {"volume": -0.21, "a": -0.053, "b": 0.012, "c": -0.03, "β": 0.8}, "volume_above_measured_percent": -1.5, "vCPU_hours": 1.8, "longest_run": "Our DFT code, HSEsol relaxation (22 atoms, 12 k-points, 7 steps): 4.0 min on 16 vCPUs (AMD EPYC)"}, {"method": "PBE0", "program": "our DFT code", "values": {"volume": 14.57, "a": 5.166, "b": 8.617, "c": 7.323, "β": 100.56}, "minus_measured": {"volume": 0.43, "a": -0.012, "b": 0.208, "c": 0.082, "β": 1.21}, "volume_above_measured_percent": 3.0, "vCPU_hours": 0.83, "longest_run": "Our DFT code, r²SCAN single point with band energies (22 atoms, 36 k-points, bands at 5 k-points): 50 s on 4 vCPUs (Intel Xeon)"}, {"method": "r²SCAN0", "program": "our DFT code", "values": {"volume": 14.02, "a": 5.142, "b": 8.4, "c": 7.241, "β": 99.6}, "minus_measured": {"volume": -0.12, "a": -0.036, "b": -0.009, "c": 0.0, "β": 0.25}, "volume_above_measured_percent": -0.9, "vCPU_hours": 1.3, "longest_run": "Our DFT code, r²SCAN0 single point with band energies (22 atoms, 20 k-points, bands at 1 k-point): 73 s on 16 vCPUs (Intel Xeon)"}, {"method": "r²SCANh", "program": "our DFT code", "values": {"volume": 14.11, "a": 5.154, "b": 8.417, "c": 7.256, "β": 99.57}, "minus_measured": {"volume": -0.03, "a": -0.024, "b": 0.008, "c": 0.015, "β": 0.22}, "volume_above_measured_percent": -0.2, "vCPU_hours": 1.1, "longest_run": "Our DFT code, r²SCANh relaxation (22 atoms, 12 k-points, 5 steps): 74 s on 16 vCPUs (Intel Xeon)"}]}, "without_a_value": [{"methods": ["r²SCAN in ABINIT"]}, {"methods": ["r²SCAN-L in VASP"], "why": "Our set-up doesn't run it."}, {"methods": ["OFR2 in VASP"], "why": "Our set-up doesn't run it."}], "notes_on_the_results": {"notes_on_several_methods": [{"methods": ["PBE+D3", "revPBE+D3", "r²SCAN+D3", "HSE06+D3"], "note": "D3's coefficients change steeply with this crystal's size, which may have given it a false cell, energy, modulus or magnetic order."}]}}